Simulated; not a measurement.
{"formula": "NaBr", "space_group": "Fm-3m", "property": "heat capacity and entropy", "units": {"heat capacity": "J/(K·mol of atoms)", "standard entropy": "J/(K·mol of atoms)"}, "notes": ["A measured heat capacity is at constant pressure, and so tends to lie above one at constant volume. It also includes any share of the spins and of the conduction electrons.", "A measured entropy includes any share of the spins and of the conduction electrons, and what expansion adds, which a value at a fixed volume leaves out.", "The starting structure is a measured one from the Crystallography Open Database, with 2 atoms in the primitive cell.", "A method without structure_from relaxed the crystal itself. Its time sums all of its runs on this crystal, with any search of magnetic orders. A method with structure_from starts from that ground state, whose runs its time leaves out, and so does one with relaxed_again_from, which then relaxes the crystal by its own method. Runs on elements and free atoms, which many crystals share, are mostly left out too. Machines differ, so like runs' times can differ severalfold. K-points are counted before symmetry."], "measured": [{"quantity": "heat capacity", "value": 25.95, "conditions": "at 300 K", "source": "quoted by Nath et al., arXiv:1603.06924, 2016"}, {"quantity": "standard entropy", "value": 43.4, "conditions": "at 298 K", "source": "quoted by the CRC Handbook of Chemistry and Physics, 2000"}], "calculated": {"learned potentials": [{"method": "PET-MAD", "program": "the learned potential PET-MAD", "relaxed_again_from": "r²SCAN+rVV10", "calculation": "harmonic phonons in a learned potential", "qualified_as": {"heat capacity": "harmonic, at constant volume, on a structure that the potential relaxed and DFT didn't, at 298 K", "standard entropy": "harmonic, on a structure that the potential relaxed and DFT didn't, at 298 K"}, "values": {"heat capacity": 24.2, "standard entropy": 42.3}, "minus_measured": {"heat capacity": -1.8, "standard entropy": -1.1}, "vCPU_hours": 0.021, "longest_run": "phonopy, phonon spectrum and thermal properties from given force constants (2 atoms): 1 s on 4 vCPUs (AMD EPYC)"}, {"method": "PET-MAD, quasi-harmonic to first order, at constant pressure, on a structure that the potential relaxed and DFT didn't, at 300 K", "program": "the learned potential PET-MAD", "relaxed_again_from": "r²SCAN+rVV10", "calculation": "quasi-harmonic phonons in a learned potential", "values": {"heat capacity": 25.2}, "minus_measured": {"heat capacity": -0.8}, "vCPU_hours": 0.04, "longest_run": "The learned potential PET-MAD, relaxation, and quasi-harmonic phonons in supercells (2-atom unit cell): 26 s on 4 vCPUs (AMD EPYC)"}, {"method": "PET-OMAD", "program": "the learned potential PET-OMAD", "relaxed_again_from": "r²SCAN+rVV10", "calculation": "harmonic phonons in a learned potential", "qualified_as": {"heat capacity": "harmonic, at constant volume, on a structure that the potential relaxed and DFT didn't, at 298 K", "standard entropy": "harmonic, on a structure that the potential relaxed and DFT didn't, at 298 K"}, "values": {"heat capacity": 24.3, "standard entropy": 43.5}, "minus_measured": {"heat capacity": -1.6, "standard entropy": 0.1}, "vCPU_hours": 0.024, "longest_run": "phonopy, phonon spectrum and thermal properties from given force constants (2 atoms): 2 s on 4 vCPUs (AMD EPYC)"}, {"method": "PET-OMAD, quasi-harmonic to first order, at constant pressure, on a structure that the potential relaxed and DFT didn't, at 300 K", "program": "the learned potential PET-OMAD", "relaxed_again_from": "r²SCAN+rVV10", "calculation": "quasi-harmonic phonons in a learned potential", "values": {"heat capacity": 25.9}, "minus_measured": {"heat capacity": -0.1}, "vCPU_hours": 0.038, "longest_run": "The learned potential PET-OMAD, relaxation, and quasi-harmonic phonons in supercells (2-atom unit cell): 24 s on 4 vCPUs (AMD EPYC)"}, {"method": "PET-OMat", "program": "the learned potential PET-OMat", "relaxed_again_from": "r²SCAN+rVV10", "calculation": "harmonic phonons in a learned potential", "qualified_as": {"heat capacity": "harmonic, at constant volume, on a structure that the potential relaxed and DFT didn't, at 298 K", "standard entropy": "harmonic, on a structure that the potential relaxed and DFT didn't, at 298 K"}, "values": {"heat capacity": 24.4, "standard entropy": 44.8}, "minus_measured": {"heat capacity": -1.6, "standard entropy": 1.4}, "vCPU_hours": 0.02, "longest_run": "phonopy, phonon dispersion from given force constants (2 atoms): 2 s on 4 vCPUs (AMD EPYC)"}, {"method": "PET-OMat, quasi-harmonic to first order, at constant pressure, on a structure that the potential relaxed and DFT didn't, at 300 K", "program": "the learned potential PET-OMat", "relaxed_again_from": "r²SCAN+rVV10", "calculation": "quasi-harmonic phonons in a learned potential", "values": {"heat capacity": 26.4}, "minus_measured": {"heat capacity": 0.4}, "vCPU_hours": 0.039, "longest_run": "The learned potential PET-OMat, relaxation, and quasi-harmonic phonons in supercells (2-atom unit cell): 24 s on 4 vCPUs (AMD EPYC)"}], "GGAs": [{"method": "PBEsol, quasi-harmonic to first order, at constant pressure, with the electrons' part, if any, at 300 K, on the crystal relaxed again in that", "program": "The DFT code; the learned potential PET-OMAD; the learned potential PET-MAD; the learned potential PET-OMat", "relaxed_again_from": "r²SCAN+rVV10", "calculation": "quasi-harmonic phonons", "notes": ["Learned potentials only chose its wavevectors and screened its stability."], "values": {"heat capacity": 25.8}, "minus_measured": {"heat capacity": -0.1}, "vCPU_hours": 0.19, "longest_run": "PBEsol single point (8 atoms, 60 k-points): 8 s on 4 vCPUs (Intel Xeon)"}], "meta-GGAs": [{"method": "r²SCAN+rVV10, quasi-harmonic to first order, at constant pressure, with the electrons' part, if any, at 300 K", "program": "The DFT code; the learned potential PET-OMAD; the learned potential PET-MAD; the learned potential PET-OMat", "structure_from": "r²SCAN+rVV10", "calculation": "quasi-harmonic phonons", "notes": ["Learned potentials only chose its wavevectors and screened its stability."], "values": {"heat capacity": 25.5}, "minus_measured": {"heat capacity": -0.4}, "vCPU_hours": 1.3, "longest_run": "r²SCAN+rVV10 single point (8 atoms, 60 k-points): 1.9 min on 4 vCPUs (Intel Xeon)"}]}}